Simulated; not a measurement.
{"formula": "Rh2MnGe", "space_group": "Fm-3m", "property": "magnetic order and moments", "units": {"net spin moment": "μB per formula unit"}, "notes": ["A real order can be non-collinear, or repeat over a longer distance than any of the few arrangements that are calculated.", "A measured moment includes the orbital part, which a calculation without spin–orbit coupling leaves out.", "A ground state's magnetic order is among collinear orders.", "A ground state's net spin moment is of the spins alone.", "A hybrid's magnetic order is among a few collinear orders from r²SCAN's search.", "The starting structure is a calculated one from the Materials Project, with 4 atoms in the primitive cell.", "Each ground state has the lowest of a few collinear magnetic orders, which needn't be the real crystal's.", "A method without structure_from relaxed the crystal itself. Its time sums all of its runs on this crystal, with any search of magnetic orders. A method with structure_from starts from that ground state, whose runs its time leaves out, and so does one with relaxed_again_from, which then relaxes the crystal by its own method. Runs on elements and free atoms, which many crystals share, are mostly left out too. Machines differ, so like runs' times can differ severalfold. K-points are counted before symmetry."], "measured": [{"quantity": "magnetic order", "value": "ferromagnetic", "source": "quoted by Benichou et al., Revista Mexicana de Física, 2022"}, {"quantity": "net moment", "value": 4.62, "source": "quoted by Kurtulus et al., arXiv:cond-mat/0406588, 2004"}], "calculated": {"the local density approximation": [{"method": "LDA", "program": "our DFT code", "qualified_as": {"net spin moment": "in its own antiferromagnetic order"}, "values": {"magnetic order": "antiferromagnetic", "net spin moment": 0.0}, "minus_measured": {"net spin moment": -4.62}, "vCPU_hours": 0.51, "longest_run": "Our DFT code, LDA relaxation (8 atoms, 392 k-points, spin-polarised, 10 steps): 54 s on 4 vCPUs (Intel Xeon)"}], "GGAs": [{"method": "AM05", "program": "VASP 6.6.1", "qualified_as": {"net spin moment": "in its own antiferromagnetic order"}, "values": {"magnetic order": "antiferromagnetic", "net spin moment": 0.0}, "minus_measured": {"net spin moment": -4.62}}, {"method": "BLYP", "program": "our DFT code", "qualified_as": {"net spin moment": "in its own antiferromagnetic order"}, "values": {"magnetic order": "antiferromagnetic", "net spin moment": 0.0}, "minus_measured": {"net spin moment": -4.62}, "vCPU_hours": 0.52, "longest_run": "Our DFT code, BLYP relaxation (8 atoms, 288 k-points, spin-polarised, 8 steps): 45 s on 4 vCPUs (Intel Xeon)"}, {"method": "PBE", "program": "VASP 6.6.1", "qualified_as": {"net spin moment": "in its own antiferromagnetic order"}, "values": {"magnetic order": "antiferromagnetic", "net spin moment": 0.0}, "minus_measured": {"net spin moment": -4.62}}, {"method": "PBE", "program": "our DFT code", "qualified_as": {"magnetic order": "its energy against the other sort of order wasn't established", "net spin moment": "in its own antiferromagnetic order"}, "values": {"magnetic order": "antiferromagnetic", "net spin moment": 0.0}, "minus_measured": {"net spin moment": -4.62}, "vCPU_hours": 0.44, "longest_run": "Our DFT code, PBE relaxation (8 atoms, 360 k-points, spin-polarised, 8 steps): 42 s on 4 vCPUs (Intel Xeon)"}, {"method": "PBEsol", "program": "our DFT code", "qualified_as": {"net spin moment": "in its own antiferromagnetic order"}, "values": {"magnetic order": "antiferromagnetic", "net spin moment": 0.0}, "minus_measured": {"net spin moment": -4.62}, "vCPU_hours": 0.59, "longest_run": "Our DFT code, PBEsol relaxation (8 atoms, 392 k-points, spin-polarised, 9 steps): 51 s on 4 vCPUs (Intel Xeon)"}, {"method": "PBEsol", "program": "VASP 6.6.1", "qualified_as": {"net spin moment": "in its own antiferromagnetic order"}, "values": {"magnetic order": "antiferromagnetic", "net spin moment": 0.0}, "minus_measured": {"net spin moment": -4.62}}, {"method": "revPBE", "program": "our DFT code", "qualified_as": {"net spin moment": "in its own antiferromagnetic order"}, "values": {"magnetic order": "antiferromagnetic", "net spin moment": 0.0}, "minus_measured": {"net spin moment": -4.62}, "vCPU_hours": 0.46, "longest_run": "Our DFT code, revPBE relaxation (8 atoms, 384 k-points, spin-polarised, 5 steps): 37 s on 4 vCPUs (Intel Xeon)"}, {"method": "RPBE", "program": "our DFT code", "qualified_as": {"net spin moment": "in its own antiferromagnetic order"}, "values": {"magnetic order": "antiferromagnetic", "net spin moment": 0.0}, "minus_measured": {"net spin moment": -4.62}, "vCPU_hours": 0.5, "longest_run": "Our DFT code, RPBE relaxation (8 atoms, 384 k-points, spin-polarised, 7 steps): 40 s on 4 vCPUs (Intel Xeon)"}], "GGAs with dispersion forces": [{"method": "BEEF-vdW", "program": "VASP 6.6.1", "qualified_as": {"net spin moment": "in its own antiferromagnetic order"}, "values": {"magnetic order": "antiferromagnetic", "net spin moment": 0.0}, "minus_measured": {"net spin moment": -4.62}}, {"method": "optB86b-vdW", "program": "VASP 6.6.1", "qualified_as": {"net spin moment": "in its own antiferromagnetic order"}, "values": {"magnetic order": "antiferromagnetic", "net spin moment": 0.0}, "minus_measured": {"net spin moment": -4.62}}, {"method": "optB88-vdW", "program": "VASP 6.6.1", "qualified_as": {"net spin moment": "in its own antiferromagnetic order"}, "values": {"magnetic order": "antiferromagnetic", "net spin moment": 0.0}, "minus_measured": {"net spin moment": -4.62}}, {"method": "PBE+D3", "program": "our DFT code", "qualified_as": {"net spin moment": "in its own antiferromagnetic order"}, "values": {"magnetic order": "antiferromagnetic", "net spin moment": 0.0}, "minus_measured": {"net spin moment": -4.62}, "vCPU_hours": 0.52, "longest_run": "Our DFT code, PBE+D3 relaxation (8 atoms, 360 k-points, spin-polarised, 9 steps): 45 s on 4 vCPUs (Intel Xeon)"}, {"method": "rev-vdW-DF2", "program": "VASP 6.6.1", "qualified_as": {"net spin moment": "in its own antiferromagnetic order"}, "values": {"magnetic order": "antiferromagnetic", "net spin moment": 0.0}, "minus_measured": {"net spin moment": -4.62}}, {"method": "revPBE+D3", "program": "our DFT code", "qualified_as": {"magnetic order": "its energy against the other sort of order wasn't established", "net spin moment": "in its own antiferromagnetic order"}, "values": {"magnetic order": "antiferromagnetic", "net spin moment": 0.0}, "minus_measured": {"net spin moment": -4.62}, "vCPU_hours": 0.51, "longest_run": "Our DFT code, revPBE+D3 relaxation (8 atoms, 384 k-points, spin-polarised, 5 steps): 36 s on 4 vCPUs (Intel Xeon)"}, {"method": "rVV10", "program": "VASP 6.6.1", "qualified_as": {"magnetic order": "its energy against the other sort of order wasn't established", "net spin moment": "in its own antiferromagnetic order"}, "values": {"magnetic order": "antiferromagnetic", "net spin moment": 0.0}, "minus_measured": {"net spin moment": -4.62}}, {"method": "vdW-DF-cx", "program": "VASP 6.6.1", "qualified_as": {"net spin moment": "in its own antiferromagnetic order"}, "values": {"magnetic order": "antiferromagnetic", "net spin moment": 0.0}, "minus_measured": {"net spin moment": -4.62}}, {"method": "vdW-DF2", "program": "VASP 6.6.1", "qualified_as": {"net spin moment": "in its own antiferromagnetic order"}, "values": {"magnetic order": "antiferromagnetic", "net spin moment": 0.0}, "minus_measured": {"net spin moment": -4.62}}, {"method": "vdW-DF3-opt2", "program": "VASP 6.6.1", "qualified_as": {"net spin moment": "in its own antiferromagnetic order"}, "values": {"magnetic order": "antiferromagnetic", "net spin moment": 0.0}, "minus_measured": {"net spin moment": -4.62}}], "meta-GGAs": [{"method": "LAK", "program": "VASP 6.6.1", "values": {"magnetic order": "ferromagnetic", "net spin moment": 5.05}, "minus_measured": {"net spin moment": 0.43}}, {"method": "MS2", "program": "VASP 6.6.1", "notes": ["In our tests on magnetic metals, MS2's runs in VASP on one structure settled in states up to 0.17 eV per atom apart."], "values": {"magnetic order": "ferromagnetic", "net spin moment": 5.01}, "minus_measured": {"net spin moment": 0.39}}, {"method": "OFR2", "program": "VASP 6.6.1", "qualified_as": {"net spin moment": "in its own antiferromagnetic order"}, "values": {"magnetic order": "antiferromagnetic", "net spin moment": 0.0}, "minus_measured": {"net spin moment": -4.62}}, {"method": "revTPSS", "program": "VASP 6.6.1", "qualified_as": {"net spin moment": "in its own antiferromagnetic order"}, "values": {"magnetic order": "antiferromagnetic", "net spin moment": 0.0}, "minus_measured": {"net spin moment": -4.62}}, {"method": "r²SCAN", "program": "our DFT code", "notes": ["In our tests r²SCAN made most magnetic metals' net moments too large, a few by over half. A weak moment can be several times too large, and even a large one may not be real."], "values": {"magnetic order": "ferromagnetic", "net spin moment": 5.01}, "minus_measured": {"net spin moment": 0.39}, "vCPU_hours": 0.3, "longest_run": "Our DFT code, r²SCAN relaxation (8 atoms, 384 k-points, spin-polarised, 5 steps): 18 s on 16 vCPUs (Intel Xeon)"}, {"method": "r²SCAN", "program": "VASP 6.6.1", "notes": ["In our tests r²SCAN made most magnetic metals' net moments too large, a few by over half. A weak moment can be several times too large, and even a large one may not be real."], "values": {"magnetic order": "ferromagnetic", "net spin moment": 5.02}, "minus_measured": {"net spin moment": 0.4}}, {"method": "r²SCAN", "program": "ABINIT 10.8.3", "notes": ["In our tests r²SCAN made most magnetic metals' net moments too large, a few by over half. A weak moment can be several times too large, and even a large one may not be real."], "values": {"magnetic order": "ferromagnetic", "net spin moment": 5.02}, "minus_measured": {"net spin moment": 0.4}}, {"method": "r²SCAN+D3", "program": "our DFT code", "notes": ["In our tests, without D3, r²SCAN made most magnetic metals' net moments too large, a few by over half. A weak moment can be several times too large, and even a large one may not be real."], "values": {"magnetic order": "ferromagnetic", "net spin moment": 5.01}, "minus_measured": {"net spin moment": 0.39}, "vCPU_hours": 0.39, "longest_run": "Our DFT code, r²SCAN+D3 single point (16 atoms, 216 k-points, spin-polarised, light settings): 35 s on 4 vCPUs (Intel Xeon)"}, {"method": "r²SCAN+D4", "program": "our DFT code", "notes": ["In our tests, without D4, r²SCAN made most magnetic metals' net moments too large, a few by over half. A weak moment can be several times too large, and even a large one may not be real."], "values": {"magnetic order": "ferromagnetic", "net spin moment": 5.01}, "minus_measured": {"net spin moment": 0.39}, "vCPU_hours": 0.4, "longest_run": "Our DFT code, r²SCAN+D4 single point (8 atoms, 810 k-points, spin-polarised): 32 s on 4 vCPUs (Intel Xeon)"}, {"method": "r²SCAN+rVV10", "program": "our DFT code", "notes": ["In our tests, without rVV10, r²SCAN made most magnetic metals' net moments too large, a few by over half. A weak moment can be several times too large, and even a large one may not be real."], "values": {"magnetic order": "ferromagnetic", "net spin moment": 5.01}, "minus_measured": {"net spin moment": 0.39}, "vCPU_hours": 0.37, "longest_run": "Our DFT code, r²SCAN+rVV10 single point (16 atoms, 128 k-points, spin-polarised, light settings): 26 s on 4 vCPUs (Intel Xeon)"}, {"method": "SCAN", "program": "VASP 6.6.1", "values": {"magnetic order": "ferromagnetic", "net spin moment": 5.02}, "minus_measured": {"net spin moment": 0.4}}], "hybrid functionals": [{"method": "B3LYP", "program": "our DFT code", "notes": ["In a magnetic alloy or element, B3LYP has several states of the d orbitals, and one of lower symmetry may lie below this one. In our tests in HSE06 one did in four of eight such metals, by 0.04 to 0.21 eV per atom. Opposed spins can themselves lower the symmetry and reach such a state, so the difference between the two orders may be off by as much."], "values": {"magnetic order": "ferromagnetic", "net spin moment": 5.06}, "minus_measured": {"net spin moment": 0.44}, "vCPU_hours": 7.6, "longest_run": "Our DFT code, B3LYP relaxation (8 atoms, 256 k-points, spin-polarised, 6 steps): 9.3 min on 16 vCPUs (AMD EPYC)"}, {"method": "HSE06", "program": "our DFT code", "notes": ["In a magnetic alloy or element, HSE06 has several states of the d orbitals, and one of lower symmetry may lie below this one. In our tests in HSE06 one did in four of eight such metals, by 0.04 to 0.21 eV per atom. Opposed spins can themselves lower the symmetry and reach such a state, so the difference between the two orders may be off by as much."], "values": {"magnetic order": "ferromagnetic", "net spin moment": 5.06}, "minus_measured": {"net spin moment": 0.44}, "vCPU_hours": 6.4, "longest_run": "Our DFT code, HSE06 relaxation (8 atoms, 256 k-points, spin-polarised, 5 steps): 14 min on 16 vCPUs (AMD EPYC)"}, {"method": "HSE06+D3", "program": "our DFT code", "notes": ["In a magnetic alloy or element, HSE06+D3 has several states of the d orbitals, and one of lower symmetry may lie below this one. In our tests in HSE06 one did in four of eight such metals, by 0.04 to 0.21 eV per atom. Opposed spins can themselves lower the symmetry and reach such a state, so the difference between the two orders may be off by as much."], "values": {"magnetic order": "ferromagnetic", "net spin moment": 5.06}, "minus_measured": {"net spin moment": 0.44}, "vCPU_hours": 5.8, "longest_run": "Our DFT code, HSE06+D3 relaxation (8 atoms, 256 k-points, spin-polarised, 6 steps): 11 min on 16 vCPUs (Intel Xeon)"}, {"method": "HSEsol", "program": "our DFT code", "notes": ["In a magnetic alloy or element, HSEsol has several states of the d orbitals, and one of lower symmetry may lie below this one. In our tests in HSE06 one did in four of eight such metals, by 0.04 to 0.21 eV per atom. Opposed spins can themselves lower the symmetry and reach such a state, so the difference between the two orders may be off by as much."], "values": {"magnetic order": "ferromagnetic", "net spin moment": 5.06}, "minus_measured": {"net spin moment": 0.44}, "vCPU_hours": 8.6, "longest_run": "Our DFT code, HSEsol relaxation (8 atoms, 256 k-points, spin-polarised, 6 steps): 20 min on 16 vCPUs (AMD EPYC)"}, {"method": "PBE0", "program": "our DFT code", "notes": ["In a magnetic alloy or element, PBE0 has several states of the d orbitals, and one of lower symmetry may lie below this one. In our tests in HSE06 one did in four of eight such metals, by 0.04 to 0.21 eV per atom. Opposed spins can themselves lower the symmetry and reach such a state, so the difference between the two orders may be off by as much."], "values": {"magnetic order": "ferromagnetic", "net spin moment": 5.06}, "minus_measured": {"net spin moment": 0.44}, "vCPU_hours": 5.8, "longest_run": "Our DFT code, PBE0 relaxation (8 atoms, 256 k-points, spin-polarised, 6 steps): 8.6 min on 16 vCPUs (AMD EPYC)"}, {"method": "r²SCAN0", "program": "our DFT code", "notes": ["In a magnetic alloy or element, r²SCAN0 has several states of the d orbitals, and one of lower symmetry may lie below this one. In our tests in HSE06 one did in four of eight such metals, by 0.04 to 0.21 eV per atom. Opposed spins can themselves lower the symmetry and reach such a state, so the difference between the two orders may be off by as much."], "values": {"magnetic order": "ferromagnetic", "net spin moment": 5.09}, "minus_measured": {"net spin moment": 0.47}, "vCPU_hours": 9.4, "longest_run": "Our DFT code, r²SCAN0 relaxation (8 atoms, 256 k-points, spin-polarised, 6 steps): 18 min on 16 vCPUs (Intel Xeon)"}, {"method": "r²SCANh", "program": "our DFT code", "notes": ["In a magnetic alloy or element, r²SCANh has several states of the d orbitals, and one of lower symmetry may lie below this one. In our tests in HSE06 one did in four of eight such metals, by 0.04 to 0.21 eV per atom. Opposed spins can themselves lower the symmetry and reach such a state, so the difference between the two orders may be off by as much."], "values": {"magnetic order": "ferromagnetic", "net spin moment": 5.06}, "minus_measured": {"net spin moment": 0.44}, "vCPU_hours": 6.2, "longest_run": "Our DFT code, r²SCANh relaxation (8 atoms, 256 k-points, spin-polarised, 4 steps): 6.7 min on 16 vCPUs (AMD EPYC)"}]}, "without_a_value": [{"methods": ["PBE+U in our DFT code"], "why": "Our set-up doesn't run it: PBE+U's Hubbard U and elements' energies were fitted to oxides, and don't hold in an alloy."}, {"methods": ["r²SCAN-L in VASP"], "why": "Our set-up doesn't run it."}], "notes_on_the_results": {"notes_on_several_methods": [{"methods": ["LDA", "AM05", "BLYP", "PBE", "PBEsol", "revPBE", "RPBE", "BEEF-vdW", "optB86b-vdW", "optB88-vdW", "PBE+D3", "rev-vdW-DF2", "revPBE+D3", "rVV10", "vdW-DF-cx", "vdW-DF2", "vdW-DF3-opt2", "OFR2", "revTPSS"], "note": "Its relaxed structure has space group I4/mmm."}]}}